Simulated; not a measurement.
{"formula": "SmBiW2O9", "space_group": "Pnma", "property": "cell", "units": {"volume": "Å³ per atom", "a": "Å", "b": "Å", "c": "Å"}, "notes": ["The measured volume is a single paper's, mostly at room temperature, and other papers' can differ from it by 1 or 2%.", "A calculated cell leaves out zero-point and thermal expansion, unless its method names them.", "The starting structure is a measured one from the Crystallography Open Database, with 52 atoms in the primitive cell.", "Our PAW files hold the 4f electrons of Sm in the core, as those of a trivalent ion, so its 4f moments and levels are left out unless a method treats that shell by name.", "The ground states with a U are in PBE+U (U = 6.2 eV on W).", "A method without structure_from relaxed the crystal itself. Its time sums all of its runs on this crystal, with any search of magnetic orders. A method with structure_from starts from that ground state, whose runs its time leaves out, and so does one with relaxed_again_from, which then relaxes the crystal by its own method. Runs on elements and free atoms, which many crystals share, are mostly left out too. Machines differ, so like runs' times can differ severalfold. K-points are counted before symmetry."], "measured": [{"quantity": "volume", "value": 14.09, "conditions": "at an unlisted temperature", "source": "Li et al., Dalton Transactions, 2011; COD 7016237"}, {"quantity": "a", "value": 32.38, "conditions": "at an unlisted temperature", "source": "Li et al., Dalton Transactions, 2011; COD 7016237"}, {"quantity": "b", "value": 5.664, "conditions": "at an unlisted temperature", "source": "Li et al., Dalton Transactions, 2011; COD 7016237"}, {"quantity": "c", "value": 3.996, "conditions": "at an unlisted temperature", "source": "Li et al., Dalton Transactions, 2011; COD 7016237"}], "calculated": {"the local density approximation": [{"method": "LDA", "program": "our DFT code", "values": {"volume": 13.58, "a": 32.197, "b": 5.612, "c": 3.909}, "minus_measured": {"volume": -0.51, "a": -0.183, "b": -0.052, "c": -0.087}, "volume_above_measured_percent": -3.6, "vCPU_hours": 1.9, "longest_run": "Our DFT code, LDA relaxation (52 atoms, 20 k-points, 12 steps): 2.5 min on 16 vCPUs (Intel Xeon)"}], "GGAs": [{"method": "AM05", "program": "VASP 6.6.1", "values": {"volume": 14.15, "a": 32.628, "b": 5.68, "c": 3.969}, "minus_measured": {"volume": 0.06, "a": 0.248, "b": 0.016, "c": -0.027}, "volume_above_measured_percent": 0.4}, {"method": "BLYP", "program": "our DFT code", "values": {"volume": 15.16, "a": 33.284, "b": 5.809, "c": 4.079}, "minus_measured": {"volume": 1.07, "a": 0.904, "b": 0.145, "c": 0.083}, "volume_above_measured_percent": 7.6, "vCPU_hours": 2.1, "longest_run": "Our DFT code, BLYP relaxation (52 atoms, 20 k-points, 16 steps): 3.7 min on 16 vCPUs (AMD EPYC)"}, {"method": "PBE", "program": "VASP 6.6.1", "values": {"volume": 14.62, "a": 32.918, "b": 5.738, "c": 4.026}, "minus_measured": {"volume": 0.53, "a": 0.538, "b": 0.074, "c": 0.03}, "volume_above_measured_percent": 3.8}, {"method": "PBE", "program": "our DFT code", "values": {"volume": 14.62, "a": 32.896, "b": 5.736, "c": 4.029}, "minus_measured": {"volume": 0.53, "a": 0.516, "b": 0.072, "c": 0.033}, "volume_above_measured_percent": 3.7, "vCPU_hours": 2.0, "longest_run": "Our DFT code, PBE relaxation (52 atoms, 18 k-points, 8 steps): 2.1 min on 16 vCPUs (AMD EPYC)"}, {"method": "PBEsol", "program": "our DFT code", "values": {"volume": 14.01, "a": 32.515, "b": 5.663, "c": 3.957}, "minus_measured": {"volume": -0.08, "a": 0.135, "b": -0.001, "c": -0.039}, "volume_above_measured_percent": -0.6, "vCPU_hours": 2.1, "longest_run": "Our DFT code, PBEsol relaxation (52 atoms, 20 k-points, 11 steps): 3.2 min on 16 vCPUs (Intel Xeon)"}, {"method": "PBEsol", "program": "VASP 6.6.1", "values": {"volume": 14.02, "a": 32.539, "b": 5.666, "c": 3.956}, "minus_measured": {"volume": -0.07, "a": 0.159, "b": 0.002, "c": -0.04}, "volume_above_measured_percent": -0.5}, {"method": "revPBE", "program": "our DFT code", "values": {"volume": 15.05, "a": 33.095, "b": 5.768, "c": 4.099}, "minus_measured": {"volume": 0.96, "a": 0.715, "b": 0.104, "c": 0.103}, "volume_above_measured_percent": 6.8, "vCPU_hours": 2.1, "longest_run": "Our DFT code, revPBE relaxation (52 atoms, 20 k-points, 16 steps): 3.2 min on 16 vCPUs (AMD EPYC)"}, {"method": "RPBE", "program": "our DFT code", "values": {"volume": 15.21, "a": 33.137, "b": 5.779, "c": 4.131}, "minus_measured": {"volume": 1.12, "a": 0.757, "b": 0.115, "c": 0.135}, "volume_above_measured_percent": 7.9, "vCPU_hours": 2.1, "longest_run": "Our DFT code, RPBE relaxation (52 atoms, 20 k-points, 17 steps): 2.3 min on 16 vCPUs (AMD EPYC)"}], "GGAs with dispersion forces": [{"method": "BEEF-vdW", "program": "VASP 6.6.1", "values": {"volume": 14.82, "a": 32.907, "b": 5.746, "c": 4.077}, "minus_measured": {"volume": 0.73, "a": 0.527, "b": 0.082, "c": 0.081}, "volume_above_measured_percent": 5.2}, {"method": "optB86b-vdW", "program": "VASP 6.6.1", "values": {"volume": 14.2, "a": 32.564, "b": 5.687, "c": 3.987}, "minus_measured": {"volume": 0.11, "a": 0.184, "b": 0.023, "c": -0.009}, "volume_above_measured_percent": 0.7}, {"method": "optB88-vdW", "program": "VASP 6.6.1", "values": {"volume": 14.34, "a": 32.665, "b": 5.709, "c": 3.999}, "minus_measured": {"volume": 0.25, "a": 0.285, "b": 0.045, "c": 0.003}, "volume_above_measured_percent": 1.8}, {"method": "PBE+D3", "program": "our DFT code", "values": {"volume": 14.28, "a": 32.624, "b": 5.694, "c": 3.998}, "minus_measured": {"volume": 0.19, "a": 0.244, "b": 0.03, "c": 0.002}, "volume_above_measured_percent": 1.3, "vCPU_hours": 2.0, "longest_run": "Our DFT code, PBE+D3 relaxation (52 atoms, 20 k-points, 13 steps): 2.4 min on 16 vCPUs (AMD EPYC)"}, {"method": "rev-vdW-DF2", "program": "VASP 6.6.1", "values": {"volume": 14.25, "a": 32.619, "b": 5.696, "c": 3.987}, "minus_measured": {"volume": 0.16, "a": 0.239, "b": 0.032, "c": -0.009}, "volume_above_measured_percent": 1.1}, {"method": "revPBE+D3", "program": "our DFT code", "values": {"volume": 14.33, "a": 32.584, "b": 5.693, "c": 4.016}, "minus_measured": {"volume": 0.24, "a": 0.204, "b": 0.029, "c": 0.02}, "volume_above_measured_percent": 1.7, "vCPU_hours": 2.1, "longest_run": "Our DFT code, revPBE+D3 relaxation (52 atoms, 20 k-points, 14 steps): 3.2 min on 16 vCPUs (AMD EPYC)"}, {"method": "rVV10", "program": "VASP 6.6.1", "values": {"volume": 14.6, "a": 32.877, "b": 5.746, "c": 4.019}, "minus_measured": {"volume": 0.51, "a": 0.497, "b": 0.082, "c": 0.023}, "volume_above_measured_percent": 3.6}, {"method": "vdW-DF-cx", "program": "VASP 6.6.1", "values": {"volume": 14.07, "a": 32.497, "b": 5.667, "c": 3.973}, "minus_measured": {"volume": -0.02, "a": 0.117, "b": 0.003, "c": -0.023}, "volume_above_measured_percent": -0.2}, {"method": "vdW-DF2", "program": "VASP 6.6.1", "values": {"volume": 15.25, "a": 33.281, "b": 5.827, "c": 4.09}, "minus_measured": {"volume": 1.16, "a": 0.901, "b": 0.163, "c": 0.094}, "volume_above_measured_percent": 8.2}, {"method": "vdW-DF3-opt2", "program": "VASP 6.6.1", "values": {"volume": 14.18, "a": 32.558, "b": 5.687, "c": 3.981}, "minus_measured": {"volume": 0.09, "a": 0.178, "b": 0.023, "c": -0.015}, "volume_above_measured_percent": 0.6}], "meta-GGAs": [{"method": "LAK", "program": "VASP 6.6.1", "values": {"volume": 14.55, "a": 32.541, "b": 5.705, "c": 4.074}, "minus_measured": {"volume": 0.46, "a": 0.161, "b": 0.041, "c": 0.078}, "volume_above_measured_percent": 3.2}, {"method": "MS2", "program": "VASP 6.6.1", "values": {"volume": 14.06, "a": 32.47, "b": 5.661, "c": 3.977}, "minus_measured": {"volume": -0.03, "a": 0.09, "b": -0.003, "c": -0.019}, "volume_above_measured_percent": -0.2}, {"method": "revTPSS", "program": "VASP 6.6.1", "values": {"volume": 14.26, "a": 32.652, "b": 5.678, "c": 3.999}, "minus_measured": {"volume": 0.17, "a": 0.272, "b": 0.014, "c": 0.003}, "volume_above_measured_percent": 1.2}, {"method": "r²SCAN", "program": "our DFT code", "values": {"volume": 14.17, "a": 32.444, "b": 5.67, "c": 4.005}, "minus_measured": {"volume": 0.08, "a": 0.064, "b": 0.006, "c": 0.009}, "volume_above_measured_percent": 0.5}, {"method": "r²SCAN", "program": "VASP 6.6.1", "values": {"volume": 14.18, "a": 32.483, "b": 5.675, "c": 4.001}, "minus_measured": {"volume": 0.09, "a": 0.103, "b": 0.011, "c": 0.005}, "volume_above_measured_percent": 0.6}, {"method": "r²SCAN+D3", "program": "our DFT code", "values": {"volume": 14.03, "a": 32.334, "b": 5.651, "c": 3.992}, "minus_measured": {"volume": -0.06, "a": -0.046, "b": -0.013, "c": -0.004}, "volume_above_measured_percent": -0.5, "vCPU_hours": 1.0, "longest_run": "Our DFT code, r²SCAN+D3 single point with band energies (52 atoms, 20 k-points, bands at 42 k-points): 41 s on 16 vCPUs (AMD EPYC)"}, {"method": "r²SCAN+D4", "program": "our DFT code", "values": {"volume": 14.04, "a": 32.336, "b": 5.653, "c": 3.994}, "minus_measured": {"volume": -0.05, "a": -0.044, "b": -0.011, "c": -0.002}, "volume_above_measured_percent": -0.4, "vCPU_hours": 1.3, "longest_run": "Our DFT code, r²SCAN+D4 single point with band energies (52 atoms, 20 k-points, bands at 42 k-points): 67 s on 16 vCPUs (AMD EPYC)"}, {"method": "r²SCAN+rVV10", "program": "our DFT code", "values": {"volume": 13.97, "a": 32.282, "b": 5.644, "c": 3.987}, "minus_measured": {"volume": -0.12, "a": -0.098, "b": -0.02, "c": -0.009}, "volume_above_measured_percent": -0.9}, {"method": "SCAN", "program": "VASP 6.6.1", "values": {"volume": 14.08, "a": 32.333, "b": 5.647, "c": 4.01}, "minus_measured": {"volume": -0.01, "a": -0.047, "b": -0.017, "c": 0.014}, "volume_above_measured_percent": -0.1}], "functionals with a Hubbard U": [{"method": "PBE+U", "program": "our DFT code", "values": {"volume": 14.6, "a": 33.071, "b": 5.756, "c": 3.988}, "minus_measured": {"volume": 0.51, "a": 0.691, "b": 0.092, "c": -0.008}, "volume_above_measured_percent": 3.6, "vCPU_hours": 3.2, "longest_run": "Our DFT code, PBE+U relaxation (52 atoms, 20 k-points, 13 steps): 4.4 min on 16 vCPUs (Intel Xeon)"}], "hybrid functionals": [{"method": "B3LYP", "program": "our DFT code", "values": {"volume": 14.68, "a": 32.879, "b": 5.742, "c": 4.044}, "minus_measured": {"volume": 0.59, "a": 0.499, "b": 0.078, "c": 0.048}, "volume_above_measured_percent": 4.2, "vCPU_hours": 16, "longest_run": "Our DFT code, B3LYP relaxation (52 atoms, 12 k-points, 9 steps): 22 min on 32 vCPUs (Intel Xeon)"}, {"method": "HSE06", "program": "our DFT code", "values": {"volume": 14.2, "a": 32.533, "b": 5.675, "c": 4}, "minus_measured": {"volume": 0.11, "a": 0.153, "b": 0.011, "c": 0.004}, "volume_above_measured_percent": 0.8, "vCPU_hours": 33, "longest_run": "Our DFT code, HSE06 relaxation (52 atoms, 12 k-points, 9 steps): 35 min on 32 vCPUs (Intel Xeon)"}, {"method": "HSE06+D3", "program": "our DFT code", "values": {"volume": 13.81, "a": 32.217, "b": 5.623, "c": 3.964}, "minus_measured": {"volume": -0.28, "a": -0.163, "b": -0.041, "c": -0.032}, "volume_above_measured_percent": -2.0, "vCPU_hours": 11, "longest_run": "Our DFT code, HSE06+D3 relaxation (52 atoms, 12 k-points, 8 steps): 13 min on 32 vCPUs (AMD EPYC)"}, {"method": "HSEsol", "program": "our DFT code", "values": {"volume": 13.79, "a": 32.28, "b": 5.628, "c": 3.947}, "minus_measured": {"volume": -0.3, "a": -0.1, "b": -0.036, "c": -0.049}, "volume_above_measured_percent": -2.2, "vCPU_hours": 17, "longest_run": "Our DFT code, HSEsol relaxation (52 atoms, 12 k-points, 10 steps): 20 min on 32 vCPUs (AMD EPYC)"}, {"method": "PBE0", "program": "our DFT code", "values": {"volume": 14.19, "a": 32.526, "b": 5.673, "c": 3.999}, "minus_measured": {"volume": 0.1, "a": 0.146, "b": 0.009, "c": 0.003}, "volume_above_measured_percent": 0.7, "vCPU_hours": 11, "longest_run": "Our DFT code, PBE0 relaxation (52 atoms, 12 k-points, 8 steps): 11 min on 32 vCPUs (AMD EPYC)"}, {"method": "r²SCAN0", "program": "our DFT code", "values": {"volume": 13.96, "a": 32.251, "b": 5.637, "c": 3.992}, "minus_measured": {"volume": -0.13, "a": -0.129, "b": -0.027, "c": -0.004}, "volume_above_measured_percent": -1.0, "vCPU_hours": 16, "longest_run": "Our DFT code, r²SCAN0 relaxation (52 atoms, 12 k-points, 9 steps): 16 min on 32 vCPUs (AMD EPYC)"}, {"method": "r²SCANh", "program": "our DFT code", "values": {"volume": 14.08, "a": 32.357, "b": 5.655, "c": 4.002}, "minus_measured": {"volume": -0.01, "a": -0.023, "b": -0.009, "c": 0.006}, "volume_above_measured_percent": -0.1, "vCPU_hours": 11, "longest_run": "Our DFT code, r²SCANh relaxation (52 atoms, 12 k-points, 8 steps): 11 min on 32 vCPUs (AMD EPYC)"}]}, "without_a_value": [{"methods": ["HSE06 in VASP"], "why": "Our set-up doesn't run it."}, {"methods": ["r²SCAN in ABINIT"], "why": "Our set-up doesn't run it."}, {"methods": ["r²SCAN-L in VASP"], "why": "Our set-up doesn't run it."}, {"methods": ["OFR2 in VASP"], "why": "Our set-up doesn't run it."}]}